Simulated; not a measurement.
{"formula": "RbY(TeO3)2", "space_group": "Pnma", "property": "cell", "units": {"volume": "Å³ per atom", "a": "Å", "b": "Å", "c": "Å"}, "notes": ["The measured volume is a single paper's, mostly at room temperature, and other papers' can differ from it by 1 or 2%.", "A calculated cell leaves out zero-point and thermal expansion, unless its method names them.", "The starting structure is a measured one from the Crystallography Open Database, with 40 atoms in the primitive cell.", "A method without structure_from relaxed the crystal itself. Its time sums all of its runs on this crystal, with any search of magnetic orders. A method with structure_from starts from that ground state, whose runs its time leaves out, and so does one with relaxed_again_from, which then relaxes the crystal by its own method. Runs on elements and free atoms, which many crystals share, are mostly left out too. Machines differ, so like runs' times can differ severalfold. K-points are counted before symmetry."], "measured": [{"quantity": "volume", "value": 17.9, "conditions": "at 298 K", "source": "Kim et al., Inorganic Chemistry, 2014; COD 4341955"}, {"quantity": "a", "value": 13.728, "conditions": "at 298 K", "source": "Kim et al., Inorganic Chemistry, 2014; COD 4341955"}, {"quantity": "b", "value": 6.041, "conditions": "at 298 K", "source": "Kim et al., Inorganic Chemistry, 2014; COD 4341955"}, {"quantity": "c", "value": 8.632, "conditions": "at 298 K", "source": "Kim et al., Inorganic Chemistry, 2014; COD 4341955"}], "calculated": {"the local density approximation": [{"method": "LDA", "program": "our DFT code", "values": {"volume": 16.3, "a": 13.243, "b": 6.049, "c": 8.14}, "minus_measured": {"volume": -1.6, "a": -0.485, "b": 0.008, "c": -0.492}, "volume_above_measured_percent": -8.9, "vCPU_hours": 0.27, "longest_run": "Our DFT code, LDA single point with band energies (40 atoms, 18 k-points, bands at 4 k-points): 36 s on 4 vCPUs (Intel Xeon)"}], "GGAs": [{"method": "BLYP", "program": "our DFT code", "values": {"volume": 20.71, "a": 14.394, "b": 6.143, "c": 9.366}, "minus_measured": {"volume": 2.81, "a": 0.666, "b": 0.102, "c": 0.734}, "volume_above_measured_percent": 15.7, "vCPU_hours": 0.43, "longest_run": "Our DFT code, BLYP single point (40 atoms, 12 k-points, spin-polarised): 44 s on 4 vCPUs (Intel Xeon)"}, {"method": "PBE", "program": "VASP 6.6.1", "values": {"volume": 19.46, "a": 13.94, "b": 6.083, "c": 9.179}, "minus_measured": {"volume": 1.56, "a": 0.212, "b": 0.042, "c": 0.547}, "volume_above_measured_percent": 8.7}, {"method": "PBE", "program": "our DFT code", "values": {"volume": 19.57, "a": 13.986, "b": 6.088, "c": 9.193}, "minus_measured": {"volume": 1.67, "a": 0.258, "b": 0.047, "c": 0.561}, "volume_above_measured_percent": 9.3, "vCPU_hours": 0.38, "longest_run": "Our DFT code, PBE single point with band energies (40 atoms, 12 k-points, bands at 7 k-points): 40 s on 4 vCPUs (Intel Xeon)"}, {"method": "PBEsol", "program": "our DFT code", "values": {"volume": 17.77, "a": 13.558, "b": 6.058, "c": 8.655}, "minus_measured": {"volume": -0.13, "a": -0.17, "b": 0.017, "c": 0.023}, "volume_above_measured_percent": -0.7, "vCPU_hours": 0.37, "longest_run": "Our DFT code, PBEsol single point (40 atoms, 12 k-points, spin-polarised): 43 s on 4 vCPUs (Intel Xeon)"}, {"method": "PBEsol", "program": "VASP 6.6.1", "values": {"volume": 17.89, "a": 13.568, "b": 6.057, "c": 8.708}, "minus_measured": {"volume": -0.01, "a": -0.16, "b": 0.016, "c": 0.076}, "volume_above_measured_percent": 0.0}, {"method": "revPBE", "program": "our DFT code", "values": {"volume": 20.92, "a": 14.517, "b": 6.122, "c": 9.414}, "minus_measured": {"volume": 3.02, "a": 0.789, "b": 0.081, "c": 0.782}, "volume_above_measured_percent": 16.9, "vCPU_hours": 0.32, "longest_run": "Our DFT code, revPBE single point (40 atoms, 12 k-points, spin-polarised): 44 s on 4 vCPUs (Intel Xeon)"}, {"method": "RPBE", "program": "our DFT code", "values": {"volume": 21.28, "a": 14.693, "b": 6.137, "c": 9.441}, "minus_measured": {"volume": 3.38, "a": 0.965, "b": 0.096, "c": 0.809}, "volume_above_measured_percent": 18.9, "vCPU_hours": 0.32, "longest_run": "Our DFT code, RPBE single point (40 atoms, 12 k-points, spin-polarised): 43 s on 4 vCPUs (Intel Xeon)"}], "GGAs with dispersion forces": [{"method": "BEEF-vdW", "program": "VASP 6.6.1", "values": {"volume": 19.82, "a": 14.149, "b": 6.125, "c": 9.146}, "minus_measured": {"volume": 1.92, "a": 0.421, "b": 0.084, "c": 0.514}, "volume_above_measured_percent": 10.7}, {"method": "optB86b-vdW", "program": "VASP 6.6.1", "values": {"volume": 17.54, "a": 13.594, "b": 6.113, "c": 8.443}, "minus_measured": {"volume": -0.36, "a": -0.134, "b": 0.072, "c": -0.189}, "volume_above_measured_percent": -2.0}, {"method": "PBE+D3", "program": "our DFT code", "values": {"volume": 17.97, "a": 13.63, "b": 6.101, "c": 8.643}, "minus_measured": {"volume": 0.07, "a": -0.098, "b": 0.06, "c": 0.011}, "volume_above_measured_percent": 0.4, "vCPU_hours": 0.29, "longest_run": "Our DFT code, PBE+D3 single point with band energies (40 atoms, 12 k-points, bands at 7 k-points): 39 s on 4 vCPUs (Intel Xeon)"}, {"method": "rev-vdW-DF2", "program": "VASP 6.6.1", "values": {"volume": 17.65, "a": 13.633, "b": 6.118, "c": 8.467}, "minus_measured": {"volume": -0.25, "a": -0.095, "b": 0.077, "c": -0.165}, "volume_above_measured_percent": -1.4}, {"method": "revPBE+D3", "program": "our DFT code", "values": {"volume": 17.97, "a": 13.611, "b": 6.12, "c": 8.629}, "minus_measured": {"volume": 0.07, "a": -0.117, "b": 0.079, "c": -0.003}, "volume_above_measured_percent": 0.4, "vCPU_hours": 0.31, "longest_run": "Our DFT code, revPBE+D3 single point with band energies (40 atoms, 18 k-points, bands at 7 k-points): 48 s on 4 vCPUs (Intel Xeon)"}, {"method": "rVV10", "program": "VASP 6.6.1", "values": {"volume": 18.01, "a": 13.689, "b": 6.149, "c": 8.558}, "minus_measured": {"volume": 0.11, "a": -0.039, "b": 0.108, "c": -0.074}, "volume_above_measured_percent": 0.6}, {"method": "vdW-DF-cx", "program": "VASP 6.6.1", "values": {"volume": 17.33, "a": 13.504, "b": 6.097, "c": 8.417}, "minus_measured": {"volume": -0.57, "a": -0.224, "b": 0.056, "c": -0.215}, "volume_above_measured_percent": -3.2}, {"method": "vdW-DF2", "program": "VASP 6.6.1", "values": {"volume": 19.49, "a": 14.064, "b": 6.199, "c": 8.94}, "minus_measured": {"volume": 1.59, "a": 0.336, "b": 0.158, "c": 0.308}, "volume_above_measured_percent": 8.9}, {"method": "vdW-DF3-opt2", "program": "VASP 6.6.1", "values": {"volume": 17.44, "a": 13.561, "b": 6.109, "c": 8.424}, "minus_measured": {"volume": -0.46, "a": -0.167, "b": 0.068, "c": -0.208}, "volume_above_measured_percent": -2.5}], "meta-GGAs": [{"method": "LAK", "program": "VASP 6.6.1", "values": {"volume": 18.55, "a": 13.953, "b": 6.08, "c": 8.747}, "minus_measured": {"volume": 0.65, "a": 0.225, "b": 0.039, "c": 0.115}, "volume_above_measured_percent": 3.7}, {"method": "MS2", "program": "VASP 6.6.1", "values": {"volume": 18.18, "a": 13.768, "b": 6.043, "c": 8.742}, "minus_measured": {"volume": 0.28, "a": 0.04, "b": 0.002, "c": 0.11}, "volume_above_measured_percent": 1.6}, {"method": "revTPSS", "program": "VASP 6.6.1", "values": {"volume": 18.59, "a": 13.729, "b": 6.069, "c": 8.925}, "minus_measured": {"volume": 0.69, "a": 0.001, "b": 0.028, "c": 0.293}, "volume_above_measured_percent": 3.9}, {"method": "r²SCAN", "program": "our DFT code", "values": {"volume": 18.18, "a": 13.821, "b": 6.062, "c": 8.679}, "minus_measured": {"volume": 0.28, "a": 0.093, "b": 0.021, "c": 0.047}, "volume_above_measured_percent": 1.6, "vCPU_hours": 0.48, "longest_run": "Our DFT code, r²SCAN single point with band energies (40 atoms, 12 k-points, bands at 80 k-points): 44 s on 16 vCPUs (Intel Xeon)"}, {"method": "r²SCAN", "program": "VASP 6.6.1", "values": {"volume": 18.17, "a": 13.821, "b": 6.054, "c": 8.685}, "minus_measured": {"volume": 0.27, "a": 0.093, "b": 0.013, "c": 0.053}, "volume_above_measured_percent": 1.5}, {"method": "r²SCAN+D3", "program": "our DFT code", "values": {"volume": 17.52, "a": 13.656, "b": 6.065, "c": 8.46}, "minus_measured": {"volume": -0.38, "a": -0.072, "b": 0.024, "c": -0.172}, "volume_above_measured_percent": -2.1, "vCPU_hours": 0.31, "longest_run": "Our DFT code, r²SCAN+D3 single point with band energies (40 atoms, 18 k-points, bands at 80 k-points): 22 s on 16 vCPUs (AMD EPYC)"}, {"method": "r²SCAN+D4", "program": "our DFT code", "values": {"volume": 17.7, "a": 13.7, "b": 6.062, "c": 8.524}, "minus_measured": {"volume": -0.2, "a": -0.028, "b": 0.021, "c": -0.108}, "volume_above_measured_percent": -1.1, "vCPU_hours": 0.43, "longest_run": "Our DFT code, r²SCAN+D4 single point with band energies (40 atoms, 18 k-points, bands at 80 k-points): 39 s on 16 vCPUs (AMD EPYC)"}, {"method": "r²SCAN+rVV10", "program": "our DFT code", "values": {"volume": 17.32, "a": 13.61, "b": 6.07, "c": 8.387}, "minus_measured": {"volume": -0.58, "a": -0.118, "b": 0.029, "c": -0.245}, "volume_above_measured_percent": -3.2, "vCPU_hours": 0.4, "longest_run": "Our DFT code, r²SCAN+rVV10 single point (40 atoms, 12 k-points): 31 s on 4 vCPUs (Intel Xeon)"}], "hybrid functionals": [{"method": "B3LYP", "program": "our DFT code", "values": {"volume": 19.85, "a": 14.226, "b": 6.075, "c": 9.188}, "minus_measured": {"volume": 1.95, "a": 0.498, "b": 0.034, "c": 0.556}, "volume_above_measured_percent": 10.9, "vCPU_hours": 1.1, "longest_run": "Our DFT code, B3LYP relaxation (40 atoms, 6 k-points, 7 steps): 83 s on 16 vCPUs (AMD EPYC)"}, {"method": "HSE06", "program": "our DFT code", "values": {"volume": 18.96, "a": 13.963, "b": 6.025, "c": 9.014}, "minus_measured": {"volume": 1.06, "a": 0.235, "b": -0.016, "c": 0.382}, "volume_above_measured_percent": 5.9, "vCPU_hours": 1.3, "longest_run": "Our DFT code, HSE06 relaxation (40 atoms, 6 k-points, 7 steps): 2.2 min on 16 vCPUs (Intel Xeon)"}, {"method": "HSE06", "program": "VASP 6.6.1", "values": {"volume": 18.95, "a": 13.931, "b": 6.024, "c": 9.03}, "minus_measured": {"volume": 1.05, "a": 0.203, "b": -0.017, "c": 0.398}, "volume_above_measured_percent": 5.9}, {"method": "HSE06+D3", "program": "our DFT code", "values": {"volume": 17.08, "a": 13.513, "b": 6.043, "c": 8.369}, "minus_measured": {"volume": -0.82, "a": -0.215, "b": 0.002, "c": -0.263}, "volume_above_measured_percent": -4.5, "vCPU_hours": 1.3, "longest_run": "Our DFT code, HSE06+D3 relaxation (40 atoms, 6 k-points, 7 steps): 2.0 min on 16 vCPUs (AMD EPYC)"}, {"method": "HSEsol", "program": "our DFT code", "values": {"volume": 17.63, "a": 13.62, "b": 6.009, "c": 8.618}, "minus_measured": {"volume": -0.27, "a": -0.108, "b": -0.032, "c": -0.014}, "volume_above_measured_percent": -1.5, "vCPU_hours": 4.5, "longest_run": "Our DFT code, HSEsol relaxation (40 atoms, 6 k-points, 7 steps): 12 min on 16 vCPUs (AMD EPYC)"}, {"method": "PBE0", "program": "our DFT code", "values": {"volume": 18.89, "a": 13.937, "b": 6.026, "c": 8.996}, "minus_measured": {"volume": 0.99, "a": 0.209, "b": -0.015, "c": 0.364}, "volume_above_measured_percent": 5.6, "vCPU_hours": 1.2, "longest_run": "Our DFT code, PBE0 relaxation (40 atoms, 6 k-points, 7 steps): 1.8 min on 16 vCPUs (AMD EPYC)"}, {"method": "r²SCAN0", "program": "our DFT code", "values": {"volume": 17.97, "a": 13.804, "b": 6.025, "c": 8.643}, "minus_measured": {"volume": 0.07, "a": 0.076, "b": -0.016, "c": 0.011}, "volume_above_measured_percent": 0.4, "vCPU_hours": 1.1, "longest_run": "Our DFT code, r²SCAN0 relaxation (40 atoms, 6 k-points, 6 steps): 87 s on 16 vCPUs (AMD EPYC)"}, {"method": "r²SCANh", "program": "our DFT code", "values": {"volume": 18.1, "a": 13.815, "b": 6.047, "c": 8.668}, "minus_measured": {"volume": 0.2, "a": 0.087, "b": 0.006, "c": 0.036}, "volume_above_measured_percent": 1.1, "vCPU_hours": 1.0, "longest_run": "Our DFT code, r²SCANh relaxation (40 atoms, 6 k-points, 5 steps): 1.7 min on 16 vCPUs (AMD EPYC)"}]}, "without_a_value": [{"methods": ["AM05 in VASP"], "why": "Our set-up doesn't run it."}, {"methods": ["optB88-vdW in VASP"], "why": "Our set-up doesn't run it."}, {"methods": ["r²SCAN in ABINIT"]}, {"methods": ["SCAN in VASP"], "why": "Our set-up doesn't run it."}, {"methods": ["r²SCAN-L in VASP"], "why": "Our set-up doesn't run it."}, {"methods": ["OFR2 in VASP"], "why": "Our set-up doesn't run it."}]}